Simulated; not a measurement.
{"formula": "NaBrO3", "space_group": "P2_13", "property": "permittivity and refractive index", "units": {}, "notes": ["An index that is measured with visible or near-infrared light lies above its long-wavelength limit, and the more so the nearer the light is to the gap.", "The starting structure is a measured one from the Crystallography Open Database, with 20 atoms in the primitive cell.", "A method without structure_from relaxed the crystal itself. Its time sums all of its runs on this crystal, with any search of magnetic orders. A method with structure_from starts from that ground state, whose runs its time leaves out, and so does one with relaxed_again_from, which then relaxes the crystal by its own method. Runs on elements and free atoms, which many crystals share, are mostly left out too. Machines differ, so like runs' times can differ severalfold. K-points are counted before symmetry."], "notes_on_several_methods": [{"methods": ["B3LYP, of the electrons alone, at long wavelengths", "HSE06+D3, of the electrons alone, at long wavelengths", "HSE06, of the electrons alone, at long wavelengths", "HSEsol, of the electrons alone, at long wavelengths", "PBE0, of the electrons alone, at long wavelengths", "r²SCAN0, of the electrons alone, at long wavelengths", "r²SCANh, of the electrons alone, at long wavelengths"], "note": "The force constants come from a coarser k-mesh than usual, and are corrected by the change that r²SCAN shows between the two."}], "measured": [{"quantity": "refractive index", "value": 1.611, "conditions": "on a powder", "source": "Swanson et al., NBS Circular 539, 1955"}], "calculated": {"the local density approximation": [{"method": "LDA, of the electrons alone, at long wavelengths", "program": "our DFT code", "structure_from": "LDA", "calculation": "the dielectric response", "qualified_as": {"refractive index": "where the measurement's wavelength isn't given"}, "values": {"refractive index": 1.76}, "vCPU_hours": 0.25, "longest_run": "Our DFT code, LDA DFPT Γ-point phonons, permittivity and Born charges with their ground state (20 atoms, 32 k-points, 32-point k-mesh for the field's response in a reduced basis): 56 s on 16 vCPUs (AMD EPYC)"}], "GGAs": [{"method": "BLYP, of the electrons alone, at long wavelengths", "program": "our DFT code", "structure_from": "BLYP", "calculation": "the dielectric response", "qualified_as": {"refractive index": "where the measurement's wavelength isn't given"}, "values": {"refractive index": 1.64}, "vCPU_hours": 0.41, "longest_run": "Our DFT code, BLYP DFPT Γ-point phonons, permittivity and Born charges with their ground state (20 atoms, 32 k-points): 93 s on 16 vCPUs (Intel Xeon)"}, {"method": "PBE, of the electrons alone, at long wavelengths", "program": "our DFT code", "structure_from": "PBE", "calculation": "the dielectric response", "qualified_as": {"refractive index": "where the measurement's wavelength isn't given"}, "values": {"refractive index": 1.64}, "vCPU_hours": 0.52, "longest_run": "Our DFT code, PBE DFPT Γ-point phonons, permittivity and Born charges with their ground state (20 atoms, 32 k-points): 1.9 min on 16 vCPUs (AMD EPYC)"}, {"method": "PBEsol, of the electrons alone, at long wavelengths", "program": "our DFT code", "structure_from": "PBEsol", "calculation": "the dielectric response", "qualified_as": {"refractive index": "where the measurement's wavelength isn't given"}, "values": {"refractive index": 1.69}, "vCPU_hours": 0.25, "longest_run": "Our DFT code, PBEsol DFPT Γ-point phonons, permittivity and Born charges with their ground state (20 atoms, 32 k-points, 32-point k-mesh for the field's response in a reduced basis): 56 s on 16 vCPUs (AMD EPYC)"}, {"method": "revPBE, of the electrons alone, at long wavelengths", "program": "our DFT code", "structure_from": "revPBE", "calculation": "the dielectric response", "qualified_as": {"refractive index": "where the measurement's wavelength isn't given"}, "values": {"refractive index": 1.58}, "vCPU_hours": 0.31, "longest_run": "Our DFT code, revPBE DFPT Γ-point phonons, permittivity and Born charges with their ground state (20 atoms, 32 k-points): 70 s on 16 vCPUs (AMD EPYC)"}, {"method": "RPBE, of the electrons alone, at long wavelengths", "program": "our DFT code", "structure_from": "RPBE", "calculation": "the dielectric response", "qualified_as": {"refractive index": "where the measurement's wavelength isn't given"}, "values": {"refractive index": 1.57}, "vCPU_hours": 0.31, "longest_run": "Our DFT code, RPBE DFPT Γ-point phonons, permittivity and Born charges with their ground state (20 atoms, 32 k-points): 70 s on 16 vCPUs (AMD EPYC)"}], "GGAs with dispersion forces": [{"method": "PBE+D3, of the electrons alone, at long wavelengths", "program": "our DFT code", "structure_from": "PBE+D3", "calculation": "the dielectric response", "qualified_as": {"refractive index": "where the measurement's wavelength isn't given"}, "values": {"refractive index": 1.68}, "vCPU_hours": 0.63, "longest_run": "Our DFT code, PBE+D3 DFPT Γ-point phonons, permittivity and Born charges with their ground state (20 atoms, 32 k-points, 32-point k-mesh for the field's response in a reduced basis): 2.4 min on 16 vCPUs (AMD EPYC)"}, {"method": "revPBE+D3, of the electrons alone, at long wavelengths", "program": "our DFT code", "structure_from": "revPBE+D3", "calculation": "the dielectric response", "qualified_as": {"refractive index": "where the measurement's wavelength isn't given"}, "values": {"refractive index": 1.65}, "vCPU_hours": 0.26, "longest_run": "Our DFT code, revPBE+D3 DFPT Γ-point phonons, permittivity and Born charges with their ground state (20 atoms, 32 k-points, 32-point k-mesh for the field's response in a reduced basis): 59 s on 16 vCPUs (AMD EPYC)"}], "meta-GGAs": [{"method": "r²SCAN+D3, of the electrons alone, at long wavelengths", "program": "our DFT code", "structure_from": "r²SCAN+D3", "calculation": "the dielectric response", "qualified_as": {"refractive index": "where the measurement's wavelength isn't given"}, "values": {"refractive index": 1.65}, "vCPU_hours": 0.47, "longest_run": "Our DFT code, r²SCAN+D3 DFPT Γ-point phonons, permittivity and Born charges with their ground state (20 atoms, 32 k-points, 32-point k-mesh for the field's response in a reduced basis): 1.8 min on 16 vCPUs (AMD EPYC)"}, {"method": "r²SCAN, of the electrons alone, at long wavelengths", "program": "our DFT code", "structure_from": "r²SCAN", "calculation": "the dielectric response", "qualified_as": {"refractive index": "where the measurement's wavelength isn't given"}, "values": {"refractive index": 1.63}, "vCPU_hours": 0.56, "longest_run": "Our DFT code, r²SCAN DFPT Γ-point phonons, permittivity and Born charges with their ground state (20 atoms, 32 k-points, 32-point k-mesh for the field's response in a reduced basis): 2.1 min on 16 vCPUs (AMD EPYC)"}, {"method": "r²SCAN, of the electrons alone, at long wavelengths", "program": "VASP 6.6.1", "structure_from": "r²SCAN", "calculation": "the dielectric response", "qualified_as": {"refractive index": "where the measurement's wavelength isn't given"}, "notes": ["VASP calculated the response to a field from finite fields, and the vibrations at Γ from displacements in r²SCAN, for the crystal as our DFT code relaxed it."], "values": {"refractive index": 1.63}}, {"method": "r²SCAN, of the electrons alone, at long wavelengths", "program": "our DFT code", "structure_from": "r²SCAN+rVV10", "calculation": "the dielectric response", "qualified_as": {"refractive index": "where the measurement's wavelength isn't given"}, "values": {"refractive index": 1.65}, "vCPU_hours": 3.9, "longest_run": "Our DFT code, r²SCAN+rVV10 finite-difference Γ-point phonons with their ground state (20 atoms, 32 k-points): 14 min on 16 vCPUs (Intel Xeon)"}, {"method": "r²SCAN, of the electrons alone, at long wavelengths", "program": "our DFT code", "structure_from": "r²SCAN+D4", "calculation": "the dielectric response", "qualified_as": {"refractive index": "where the measurement's wavelength isn't given"}, "values": {"refractive index": 1.64}, "vCPU_hours": 0.96, "longest_run": "Our DFT code, r²SCAN+D4 finite-difference Γ-point phonons with their ground state (20 atoms, 32 k-points): 2.7 min on 16 vCPUs (AMD EPYC)"}], "hybrid functionals": [{"method": "B3LYP, of the electrons alone, at long wavelengths", "program": "our DFT code", "structure_from": "B3LYP", "calculation": "the dielectric response", "qualified_as": {"refractive index": "where the measurement's wavelength isn't given"}, "values": {"refractive index": 1.58}, "vCPU_hours": 7.2, "longest_run": "Our DFT code, B3LYP DFPT Γ-point phonons with their ground state (20 atoms, 3×3×3 k-mesh): 9.7 min on 32 vCPUs (Intel Xeon)"}, {"method": "HSE06+D3, of the electrons alone, at long wavelengths", "program": "our DFT code", "structure_from": "HSE06+D3", "calculation": "the dielectric response", "qualified_as": {"refractive index": "where the measurement's wavelength isn't given"}, "values": {"refractive index": 1.6}, "vCPU_hours": 5.2, "longest_run": "Our DFT code, HSE06+D3 DFPT Γ-point phonons with their ground state (20 atoms, 3×3×3 k-mesh): 7.2 min on 32 vCPUs (AMD EPYC)"}, {"method": "HSE06, of the electrons alone, at long wavelengths", "program": "our DFT code", "structure_from": "HSE06", "calculation": "the dielectric response", "qualified_as": {"refractive index": "where the measurement's wavelength isn't given"}, "values": {"refractive index": 1.57}, "vCPU_hours": 11, "longest_run": "Our DFT code, HSE06 DFPT Γ-point phonons with their ground state (20 atoms, 3×3×3 k-mesh): 16 min on 32 vCPUs (Intel Xeon)"}, {"method": "HSEsol, of the electrons alone, at long wavelengths", "program": "our DFT code", "structure_from": "HSEsol", "calculation": "the dielectric response", "qualified_as": {"refractive index": "where the measurement's wavelength isn't given"}, "values": {"refractive index": 1.61}, "vCPU_hours": 7.0, "longest_run": "Our DFT code, HSEsol DFPT Γ-point phonons with their ground state (20 atoms, 3×3×3 k-mesh): 10 min on 32 vCPUs (Intel Xeon)"}, {"method": "PBE0, of the electrons alone, at long wavelengths", "program": "our DFT code", "structure_from": "PBE0", "calculation": "the dielectric response", "qualified_as": {"refractive index": "where the measurement's wavelength isn't given"}, "values": {"refractive index": 1.57}, "vCPU_hours": 5.6, "longest_run": "Our DFT code, PBE0 DFPT Γ-point phonons with their ground state (20 atoms, 3×3×3 k-mesh): 7.7 min on 32 vCPUs (AMD EPYC)"}, {"method": "r²SCAN0, of the electrons alone, at long wavelengths", "program": "our DFT code", "structure_from": "r²SCAN0", "calculation": "the dielectric response", "qualified_as": {"refractive index": "where the measurement's wavelength isn't given"}, "values": {"refractive index": 1.58}, "vCPU_hours": 7.6, "longest_run": "Our DFT code, r²SCAN0 DFPT Γ-point phonons with their ground state (20 atoms, 3×3×3 k-mesh): 10 min on 32 vCPUs (Intel Xeon)"}, {"method": "r²SCANh, of the electrons alone, at long wavelengths", "program": "our DFT code", "structure_from": "r²SCANh", "calculation": "the dielectric response", "qualified_as": {"refractive index": "where the measurement's wavelength isn't given"}, "values": {"refractive index": 1.61}, "vCPU_hours": 8.0, "longest_run": "Our DFT code, r²SCANh DFPT Γ-point phonons with their ground state (20 atoms, 3×3×3 k-mesh): 12 min on 32 vCPUs (Intel Xeon)"}]}}